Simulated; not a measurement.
{"formula": "KBr", "space_group": "Fm-3m", "property": "cell", "units": {"volume": "Å³ per atom", "a": "Å"}, "notes": ["The measured volume is a single paper's, mostly at room temperature, and other papers' can differ from it by 1 or 2%.", "A calculated cell leaves out zero-point and thermal expansion, unless its method names them.", "The starting structure is a measured one from the Crystallography Open Database, with 2 atoms in the primitive cell.", "A method without structure_from relaxed the crystal itself. Its time sums all of its runs on this crystal, with any search of magnetic orders. A method with structure_from starts from that ground state, whose runs its time leaves out, and so does one with relaxed_again_from, which then relaxes the crystal by its own method. Runs on elements and free atoms, which many crystals share, are mostly left out too. Machines differ, so like runs' times can differ severalfold. K-points are counted before symmetry."], "measured": [{"quantity": "volume", "value": 35.94, "conditions": "at an unlisted temperature", "source": "Wyckoff, Crystal Structures, volume 1, 1963; COD 9008650"}, {"quantity": "a", "value": 6.6, "conditions": "at an unlisted temperature", "source": "Wyckoff, Crystal Structures, volume 1, 1963; COD 9008650"}], "calculated": {"the local density approximation": [{"method": "LDA", "program": "our DFT code", "values": {"volume": 32.35, "a": 6.373}, "minus_measured": {"volume": -3.59, "a": -0.227}, "volume_above_measured_percent": -10.0, "vCPU_hours": 0.0067, "longest_run": "Our DFT code, LDA relaxation (2 atoms, 5×5×5 k-mesh, 5 steps): 2 s on 4 vCPUs (Intel Xeon)"}], "GGAs": [{"method": "AM05", "program": "VASP 6.6.1", "values": {"volume": 37.02, "a": 6.666}, "minus_measured": {"volume": 1.08, "a": 0.066}, "volume_above_measured_percent": 3.0}, {"method": "BLYP", "program": "our DFT code", "values": {"volume": 39.58, "a": 6.816}, "minus_measured": {"volume": 3.64, "a": 0.216}, "volume_above_measured_percent": 10.1, "vCPU_hours": 0.0078, "longest_run": "Our DFT code, BLYP relaxation (2 atoms, 5×5×5 k-mesh, 6 steps): 2 s on 4 vCPUs (Intel Xeon)"}, {"method": "PBE", "program": "VASP 6.6.1", "values": {"volume": 37.63, "a": 6.702}, "minus_measured": {"volume": 1.69, "a": 0.102}, "volume_above_measured_percent": 4.7}, {"method": "PBE", "program": "our DFT code", "values": {"volume": 37.68, "a": 6.705}, "minus_measured": {"volume": 1.74, "a": 0.105}, "volume_above_measured_percent": 4.9, "vCPU_hours": 0.0089, "longest_run": "Our DFT code, PBE single point (2 atoms, 5×5×5 k-mesh, spin-polarised): 2 s on 4 vCPUs (AMD EPYC)"}, {"method": "PBEsol", "program": "our DFT code", "values": {"volume": 35.14, "a": 6.551}, "minus_measured": {"volume": -0.8, "a": -0.049}, "volume_above_measured_percent": -2.2, "vCPU_hours": 0.0078, "longest_run": "Our DFT code, PBEsol relaxation (2 atoms, 5×5×5 k-mesh, 5 steps): 2 s on 4 vCPUs (Intel Xeon)"}, {"method": "PBEsol", "program": "VASP 6.6.1", "values": {"volume": 35.07, "a": 6.547}, "minus_measured": {"volume": -0.87, "a": -0.053}, "volume_above_measured_percent": -2.4}, {"method": "revPBE", "program": "our DFT code", "values": {"volume": 40.92, "a": 6.892}, "minus_measured": {"volume": 4.98, "a": 0.292}, "volume_above_measured_percent": 13.9, "vCPU_hours": 0.0078, "longest_run": "Our DFT code, revPBE relaxation (2 atoms, 5×5×5 k-mesh, 6 steps): 2 s on 4 vCPUs (Intel Xeon)"}, {"method": "RPBE", "program": "our DFT code", "values": {"volume": 41.5, "a": 6.924}, "minus_measured": {"volume": 5.56, "a": 0.324}, "volume_above_measured_percent": 15.5, "vCPU_hours": 0.0078, "longest_run": "Our DFT code, RPBE relaxation (2 atoms, 5×5×5 k-mesh, 5 steps): 2 s on 4 vCPUs (Intel Xeon)"}, {"method": "PBEsol, at 300 K with vibrations, on the crystal relaxed again in that", "program": "Our DFT code; the learned potential PET-OMAD; the learned potential PET-MAD; the learned potential PET-OMat", "relaxed_again_from": "r²SCAN+rVV10", "calculation": "quasi-harmonic phonons", "notes": ["Learned potentials only chose its wavevectors and screened its stability."], "values": {"volume": 36.49}, "details": {"volume": "and 35.13 without them"}, "minus_measured": {"volume": 0.55}, "vCPU_hours": 0.17, "longest_run": "Our DFT code, PBEsol single point (8 atoms, 36 k-points): 9 s on 4 vCPUs (Intel Xeon)"}], "GGAs with dispersion forces": [{"method": "BEEF-vdW", "program": "VASP 6.6.1", "values": {"volume": 38.72, "a": 6.766}, "minus_measured": {"volume": 2.78, "a": 0.166}, "volume_above_measured_percent": 7.8}, {"method": "optB86b-vdW", "program": "VASP 6.6.1", "values": {"volume": 35.28, "a": 6.56}, "minus_measured": {"volume": -0.66, "a": -0.04}, "volume_above_measured_percent": -1.8}, {"method": "optB88-vdW", "program": "VASP 6.6.1", "values": {"volume": 35.27, "a": 6.559}, "minus_measured": {"volume": -0.67, "a": -0.041}, "volume_above_measured_percent": -1.9}, {"method": "PBE+D3", "program": "our DFT code", "values": {"volume": 35.37, "a": 6.565}, "minus_measured": {"volume": -0.57, "a": -0.035}, "volume_above_measured_percent": -1.6, "vCPU_hours": 0.0089, "longest_run": "Our DFT code, PBE+D3 relaxation (2 atoms, 5×5×5 k-mesh, 5 steps): 2 s on 4 vCPUs (Intel Xeon)"}, {"method": "rev-vdW-DF2", "program": "VASP 6.6.1", "values": {"volume": 35.44, "a": 6.57}, "minus_measured": {"volume": -0.5, "a": -0.03}, "volume_above_measured_percent": -1.4}, {"method": "revPBE+D3", "program": "our DFT code", "values": {"volume": 36.16, "a": 6.614}, "minus_measured": {"volume": 0.22, "a": 0.014}, "volume_above_measured_percent": 0.6, "vCPU_hours": 0.0089, "longest_run": "Our DFT code, revPBE+D3 relaxation (2 atoms, 5×5×5 k-mesh, 4 steps): 2 s on 4 vCPUs (Intel Xeon)"}, {"method": "rVV10", "program": "VASP 6.6.1", "values": {"volume": 35.19, "a": 6.554}, "minus_measured": {"volume": -0.75, "a": -0.046}, "volume_above_measured_percent": -2.1}, {"method": "vdW-DF-cx", "program": "VASP 6.6.1", "values": {"volume": 35.95, "a": 6.601}, "minus_measured": {"volume": 0.01, "a": 0.001}, "volume_above_measured_percent": 0.0}, {"method": "vdW-DF2", "program": "VASP 6.6.1", "values": {"volume": 37.28, "a": 6.681}, "minus_measured": {"volume": 1.34, "a": 0.081}, "volume_above_measured_percent": 3.7}, {"method": "vdW-DF3-opt2", "program": "VASP 6.6.1", "values": {"volume": 34.87, "a": 6.534}, "minus_measured": {"volume": -1.07, "a": -0.066}, "volume_above_measured_percent": -3.0}], "meta-GGAs": [{"method": "LAK", "program": "VASP 6.6.1", "values": {"volume": 35.06, "a": 6.546}, "minus_measured": {"volume": -0.88, "a": -0.054}, "volume_above_measured_percent": -2.4}, {"method": "MS2", "program": "VASP 6.6.1", "values": {"volume": 35.99, "a": 6.603}, "minus_measured": {"volume": 0.05, "a": 0.003}, "volume_above_measured_percent": 0.1}, {"method": "revTPSS", "program": "VASP 6.6.1", "values": {"volume": 37.27, "a": 6.681}, "minus_measured": {"volume": 1.33, "a": 0.081}, "volume_above_measured_percent": 3.7}, {"method": "r²SCAN", "program": "our DFT code", "values": {"volume": 36.09, "a": 6.609}, "minus_measured": {"volume": 0.15, "a": 0.009}, "volume_above_measured_percent": 0.4, "vCPU_hours": 0.0078, "longest_run": "Our DFT code, r²SCAN relaxation (2 atoms, 5×5×5 k-mesh, 4 steps): 2 s on 4 vCPUs (AMD EPYC 9R45)"}, {"method": "r²SCAN", "program": "VASP 6.6.1", "values": {"volume": 35.99, "a": 6.603}, "minus_measured": {"volume": 0.05, "a": 0.003}, "volume_above_measured_percent": 0.1}, {"method": "r²SCAN", "program": "ABINIT 10.8.3", "values": {"volume": 36.18, "a": 6.615}, "minus_measured": {"volume": 0.24, "a": 0.015}, "volume_above_measured_percent": 0.7}, {"method": "r²SCAN+D3", "program": "our DFT code", "values": {"volume": 35.08, "a": 6.547}, "minus_measured": {"volume": -0.86, "a": -0.053}, "volume_above_measured_percent": -2.4, "vCPU_hours": 0.017, "longest_run": "Our DFT code, r²SCAN+D3 relaxation (2 atoms, 8×8×8 k-mesh, 2 steps): 7 s on 4 vCPUs (Intel Xeon)"}, {"method": "r²SCAN+D4", "program": "our DFT code", "values": {"volume": 35.61, "a": 6.58}, "minus_measured": {"volume": -0.33, "a": -0.02}, "volume_above_measured_percent": -0.9, "vCPU_hours": 0.011, "longest_run": "Our DFT code, r²SCAN+D4 relaxation (2 atoms, 5×5×5 k-mesh, 4 steps): 3 s on 4 vCPUs (Intel Xeon)"}, {"method": "r²SCAN+rVV10", "program": "our DFT code", "values": {"volume": 34.97, "a": 6.54}, "minus_measured": {"volume": -0.97, "a": -0.06}, "volume_above_measured_percent": -2.7, "vCPU_hours": 0.019, "longest_run": "Our DFT code, r²SCAN+rVV10 relaxation (2 atoms, 5×5×5 k-mesh, 5 steps): 7 s on 4 vCPUs (Intel Xeon)"}, {"method": "r²SCAN-L", "program": "VASP 6.6.1", "values": {"volume": 35.35, "a": 6.564}, "minus_measured": {"volume": -0.59, "a": -0.036}, "volume_above_measured_percent": -1.6}, {"method": "SCAN", "program": "VASP 6.6.1", "values": {"volume": 35.38, "a": 6.566}, "minus_measured": {"volume": -0.56, "a": -0.034}, "volume_above_measured_percent": -1.6}, {"method": "r²SCAN+rVV10, at 300 K with vibrations", "program": "Our DFT code; the learned potential PET-OMAD; the learned potential PET-MAD; the learned potential PET-OMat", "structure_from": "r²SCAN+rVV10", "calculation": "quasi-harmonic phonons", "notes": ["Learned potentials only chose its wavevectors and screened its stability."], "values": {"volume": 36.11}, "details": {"volume": "and 34.97 without them"}, "minus_measured": {"volume": 0.17}, "vCPU_hours": 6.9, "longest_run": "Our DFT code, r²SCAN+rVV10 single point (12 atoms, 3×3×3 k-mesh): 6.9 min on 4 vCPUs (Intel Xeon)"}], "hybrid functionals": [{"method": "B3LYP", "program": "our DFT code", "values": {"volume": 38.32, "a": 6.743}, "minus_measured": {"volume": 2.38, "a": 0.143}, "volume_above_measured_percent": 6.6, "vCPU_hours": 0.2, "longest_run": "Our DFT code, B3LYP relaxation (2 atoms, 4×4×4 k-mesh, 5 steps): 30 s on 16 vCPUs (Intel Xeon)"}, {"method": "HSE06", "program": "our DFT code", "values": {"volume": 37.0, "a": 6.664}, "minus_measured": {"volume": 1.06, "a": 0.064}, "volume_above_measured_percent": 3.0, "vCPU_hours": 0.058, "longest_run": "Our DFT code, HSE06 relaxation (2 atoms, 4×4×4 k-mesh, 4 steps): 6 s on 16 vCPUs (Intel Xeon)"}, {"method": "HSE06", "program": "VASP 6.6.1", "values": {"volume": 36.71, "a": 6.647}, "minus_measured": {"volume": 0.77, "a": 0.047}, "volume_above_measured_percent": 2.2}, {"method": "HSE06+D3", "program": "our DFT code", "values": {"volume": 34.08, "a": 6.484}, "minus_measured": {"volume": -1.86, "a": -0.116}, "volume_above_measured_percent": -5.2, "vCPU_hours": 0.13, "longest_run": "Our DFT code, HSE06+D3 relaxation (2 atoms, 4×4×4 k-mesh, 4 steps): 15 s on 16 vCPUs (Intel Xeon)"}, {"method": "HSEsol", "program": "our DFT code", "values": {"volume": 35.13, "a": 6.55}, "minus_measured": {"volume": -0.81, "a": -0.05}, "volume_above_measured_percent": -2.3, "vCPU_hours": 0.11, "longest_run": "Our DFT code, HSEsol single point (2 atoms, 4×4×4 k-mesh): 17 s on 16 vCPUs (Intel Xeon)"}, {"method": "PBE0", "program": "our DFT code", "values": {"volume": 36.95, "a": 6.661}, "minus_measured": {"volume": 1.01, "a": 0.061}, "volume_above_measured_percent": 2.8, "vCPU_hours": 0.093, "longest_run": "Our DFT code, PBE0 relaxation (2 atoms, 4×4×4 k-mesh, 4 steps): 14 s on 16 vCPUs (Intel Xeon)"}, {"method": "r²SCAN0", "program": "our DFT code", "values": {"volume": 35.9, "a": 6.598}, "minus_measured": {"volume": -0.04, "a": -0.002}, "volume_above_measured_percent": -0.1, "vCPU_hours": 0.073, "longest_run": "Our DFT code, r²SCAN0 relaxation (2 atoms, 4×4×4 k-mesh, 4 steps): 8 s on 16 vCPUs (Intel Xeon)"}, {"method": "r²SCANh", "program": "our DFT code", "values": {"volume": 36.09, "a": 6.609}, "minus_measured": {"volume": 0.15, "a": 0.009}, "volume_above_measured_percent": 0.4, "vCPU_hours": 0.086, "longest_run": "Our DFT code, r²SCANh relaxation (2 atoms, 4×4×4 k-mesh, 2 steps): 11 s on 16 vCPUs (Intel Xeon)"}], "quantum Monte Carlo and coupled clusters": [{"method": "AFQMC", "program": "Our DFT code; VASP 6.6.1", "structure_from": "r²SCAN+rVV10", "calculation": "AFQMC on the volume", "qualified_as": {"volume": "in a supercell of 8 atoms, carried to the infinite crystal by the RPA"}, "uncertainty_of_the_calculation": {"volume": 0.45}, "notes": ["Our DFT code calculated the energy by auxiliary-field quantum Monte Carlo (AFQMC) at 31.64, 34.97 and 38.65 Å³ per atom, in a supercell of 8 atoms at one k-point, with a basis made from PBEsol's orbitals. VASP carried it to the infinite crystal by the random-phase approximation (RPA) on Hartree–Fock orbitals."], "values": {"volume": 34.78}, "minus_measured": {"volume": -1.16}}]}, "without_a_value": [{"methods": ["OFR2 in VASP"], "why": "Our set-up doesn't run it."}]}